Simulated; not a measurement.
{"formula": "Al", "space_group": "Fm-3m", "property": "heat capacity and entropy", "units": {"heat capacity": "J/(K·mol of atoms)", "standard entropy": "J/(K·mol of atoms)"}, "notes": ["A measured heat capacity is at constant pressure, and so tends to lie above one at constant volume. It also includes any share of the spins and of the conduction electrons.", "A measured entropy includes any share of the spins and of the conduction electrons, and what expansion adds, which a value at a fixed volume leaves out.", "The starting structure is a measured one from the Crystallography Open Database, with 1 atom in the primitive cell.", "A method without structure_from relaxed the crystal itself. Its time sums all of its runs on this crystal, with any search of magnetic orders. A method with structure_from starts from that ground state, whose runs its time leaves out, and so does one with relaxed_again_from, which then relaxes the crystal by its own method. Runs on elements and free atoms, which many crystals share, are mostly left out too. Machines differ, so like runs' times can differ severalfold. K-points are counted before symmetry."], "measured": [{"quantity": "heat capacity", "value": 24.4, "conditions": "at 298.15 K", "source": "quoted by the CRC Handbook of Chemistry and Physics, 2000"}, {"quantity": "standard entropy", "value": 28.3, "conditions": "at 298.15 K", "source": "quoted by the CRC Handbook of Chemistry and Physics, 2000"}], "calculated": {"learned potentials": [{"method": "PET-MAD, quasi-harmonic to first order, at constant pressure, on a structure that the potential relaxed and DFT didn't, at 300 K", "program": "the learned potential PET-MAD", "relaxed_again_from": "r²SCAN", "calculation": "quasi-harmonic phonons in a learned potential", "values": {"heat capacity": 23.3}, "minus_measured": {"heat capacity": -1.1}, "vCPU_hours": 0.052, "longest_run": "The learned potential PET-MAD, relaxation, and quasi-harmonic phonons in supercells (1-atom unit cell): 34 s on 4 vCPUs (AMD EPYC)"}, {"method": "PET-OMAD, quasi-harmonic to first order, at constant pressure, on a structure that the potential relaxed and DFT didn't, at 300 K", "program": "the learned potential PET-OMAD", "relaxed_again_from": "r²SCAN", "calculation": "quasi-harmonic phonons in a learned potential", "values": {"heat capacity": 23.7}, "minus_measured": {"heat capacity": -0.7}, "vCPU_hours": 0.041, "longest_run": "The learned potential PET-OMAD, relaxation, and quasi-harmonic phonons in supercells (1-atom unit cell): 26 s on 4 vCPUs (AMD EPYC)"}, {"method": "PET-OMat, quasi-harmonic to first order, at constant pressure, on a structure that the potential relaxed and DFT didn't, at 300 K", "program": "the learned potential PET-OMat", "relaxed_again_from": "r²SCAN", "calculation": "quasi-harmonic phonons in a learned potential", "values": {"heat capacity": 23.8}, "minus_measured": {"heat capacity": -0.6}, "vCPU_hours": 0.037, "longest_run": "The learned potential PET-OMat, relaxation, and quasi-harmonic phonons in supercells (1-atom unit cell): 23 s on 4 vCPUs (AMD EPYC)"}], "GGAs": [{"method": "PBEsol, quasi-harmonic to first order, at constant pressure, with the electrons' part, if any, at 300 K, on the crystal relaxed again in that", "program": "The DFT code; the learned potential PET-OMAD; the learned potential PET-MAD; the learned potential PET-OMat", "relaxed_again_from": "r²SCAN", "calculation": "quasi-harmonic phonons", "notes": ["Learned potentials only chose its wavevectors and screened its stability."], "values": {"heat capacity": 24.0}, "minus_measured": {"heat capacity": -0.4}, "vCPU_hours": 0.13, "longest_run": "PBEsol single point (6 atoms, 288 k-points): 5 s on 4 vCPUs (AMD EPYC)"}], "meta-GGAs": [{"method": "r²SCAN, quasi-harmonic to first order, at constant pressure, with the electrons' part, if any, at 300 K", "program": "The DFT code; the learned potential PET-OMAD; the learned potential PET-MAD; the learned potential PET-OMat", "structure_from": "r²SCAN", "calculation": "quasi-harmonic phonons", "notes": ["Learned potentials only chose its wavevectors and screened its stability."], "values": {"heat capacity": 23.4}, "minus_measured": {"heat capacity": -1.0}, "vCPU_hours": 0.3, "longest_run": "r²SCAN single point (6 atoms, 288 k-points): 24 s on 4 vCPUs (Intel Xeon)"}]}}